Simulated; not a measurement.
{"formula": "Au", "space_group": "Fm-3m", "property": "cell", "units": {"volume": "Å³ per atom", "a": "Å"}, "notes": ["The measured volume is a single paper's, mostly at room temperature, and other papers' can differ from it by 1 or 2%.", "A calculated cell leaves out zero-point and thermal expansion, unless its method names them.", "The starting structure is a measured one from the Crystallography Open Database, with 1 atom in the primitive cell.", "A method without structure_from relaxed the crystal itself. Its time sums all of its runs on this crystal, with any search of magnetic orders. A method with structure_from starts from that ground state, whose runs its time leaves out, and so does one with relaxed_again_from, which then relaxes the crystal by its own method. Runs on elements and free atoms, which many crystals share, are mostly left out too. Machines differ, so like runs' times can differ severalfold. K-points are counted before symmetry."], "measured": [{"quantity": "volume", "value": 16.88, "conditions": "at 293 K", "source": "Suh et al., Journal of Materials Science, 1988; COD 9013035"}, {"quantity": "a", "value": 4.072, "conditions": "at 293 K", "source": "Suh et al., Journal of Materials Science, 1988; COD 9013035"}], "calculated": {"the local density approximation": [{"method": "LDA", "program": "our DFT code", "values": {"volume": 16.57, "a": 4.047}, "minus_measured": {"volume": -0.31, "a": -0.025}, "volume_above_measured_percent": -1.8, "vCPU_hours": 0.016, "longest_run": "Our DFT code, LDA relaxation (1 atom, 23×23×23 k-mesh, 4 steps): 5 s on 4 vCPUs (Intel Xeon)"}], "GGAs": [{"method": "AM05", "program": "VASP 6.6.1", "values": {"volume": 16.96, "a": 4.079}, "minus_measured": {"volume": 0.08, "a": 0.007}, "volume_above_measured_percent": 0.5}, {"method": "BLYP", "program": "our DFT code", "values": {"volume": 19.43, "a": 4.268}, "minus_measured": {"volume": 2.55, "a": 0.196}, "volume_above_measured_percent": 15.1, "vCPU_hours": 0.016, "longest_run": "Our DFT code, BLYP relaxation (1 atom, 22×22×22 k-mesh, 4 steps): 5 s on 4 vCPUs (Intel Xeon)"}, {"method": "PBE", "program": "our DFT code", "values": {"volume": 17.96, "a": 4.157}, "minus_measured": {"volume": 1.08, "a": 0.085}, "volume_above_measured_percent": 6.4, "vCPU_hours": 0.022, "longest_run": "Our DFT code, PBE relaxation (1 atom, 11,664 k-points, 4 steps): 8 s on 4 vCPUs (Intel Xeon)"}, {"method": "PBEsol", "program": "our DFT code", "values": {"volume": 17.01, "a": 4.082}, "minus_measured": {"volume": 0.13, "a": 0.01}, "volume_above_measured_percent": 0.8, "vCPU_hours": 0.014, "longest_run": "Our DFT code, PBEsol relaxation (1 atom, 17×17×17 k-mesh, 5 steps): 4 s on 4 vCPUs (Intel Xeon)"}, {"method": "revPBE", "program": "our DFT code", "values": {"volume": 18.35, "a": 4.187}, "minus_measured": {"volume": 1.47, "a": 0.115}, "volume_above_measured_percent": 8.7, "vCPU_hours": 0.014, "longest_run": "Our DFT code, revPBE relaxation (1 atom, 22×22×22 k-mesh, 4 steps): 5 s on 4 vCPUs (Intel Xeon)"}, {"method": "RPBE", "program": "our DFT code", "values": {"volume": 18.51, "a": 4.199}, "minus_measured": {"volume": 1.63, "a": 0.127}, "volume_above_measured_percent": 9.6, "vCPU_hours": 0.02, "longest_run": "Our DFT code, RPBE relaxation (1 atom, 22×22×22 k-mesh, 4 steps): 7 s on 4 vCPUs (Intel Xeon)"}, {"method": "PBEsol, at 300 K with vibrations, on the crystal relaxed again in that", "program": "Our DFT code; the learned potential PET-OMAD; the learned potential PET-MAD; the learned potential PET-OMat", "relaxed_again_from": "r²SCAN", "calculation": "quasi-harmonic phonons", "notes": ["Learned potentials only chose its wavevectors and screened its stability."], "values": {"volume": 17.24}, "details": {"volume": "and 17.01 without them"}, "minus_measured": {"volume": 0.36}, "vCPU_hours": 0.35, "longest_run": "Our DFT code, PBEsol single point (6 atoms, 288 k-points): 43 s on 4 vCPUs (Intel Xeon)"}], "GGAs with dispersion forces": [{"method": "BEEF-vdW", "program": "VASP 6.6.1", "values": {"volume": 18.67, "a": 4.211}, "minus_measured": {"volume": 1.79, "a": 0.139}, "volume_above_measured_percent": 10.6}, {"method": "optB86b-vdW", "program": "VASP 6.6.1", "values": {"volume": 17.5, "a": 4.121}, "minus_measured": {"volume": 0.62, "a": 0.049}, "volume_above_measured_percent": 3.6}, {"method": "optB88-vdW", "program": "VASP 6.6.1", "values": {"volume": 17.99, "a": 4.16}, "minus_measured": {"volume": 1.11, "a": 0.088}, "volume_above_measured_percent": 6.6}, {"method": "PBE+D3", "program": "our DFT code", "values": {"volume": 17.26, "a": 4.102}, "minus_measured": {"volume": 0.38, "a": 0.03}, "volume_above_measured_percent": 2.2, "vCPU_hours": 0.022, "longest_run": "Our DFT code, PBE+D3 relaxation (1 atom, 23×23×23 k-mesh, 4 steps): 8 s on 4 vCPUs (Intel Xeon)"}, {"method": "rev-vdW-DF2", "program": "VASP 6.6.1", "values": {"volume": 17.57, "a": 4.127}, "minus_measured": {"volume": 0.69, "a": 0.055}, "volume_above_measured_percent": 4.1}, {"method": "revPBE+D3", "program": "our DFT code", "values": {"volume": 16.95, "a": 4.078}, "minus_measured": {"volume": 0.07, "a": 0.006}, "volume_above_measured_percent": 0.4, "vCPU_hours": 0.038, "longest_run": "Our DFT code, revPBE+D3 relaxation (1 atom, 23×23×23 k-mesh, 4 steps): 16 s on 4 vCPUs (Intel Xeon)"}, {"method": "rVV10", "program": "VASP 6.6.1", "values": {"volume": 18.55, "a": 4.202}, "minus_measured": {"volume": 1.67, "a": 0.13}, "volume_above_measured_percent": 9.9}, {"method": "vdW-DF-cx", "program": "VASP 6.6.1", "values": {"volume": 17.16, "a": 4.094}, "minus_measured": {"volume": 0.28, "a": 0.022}, "volume_above_measured_percent": 1.7}, {"method": "vdW-DF2", "program": "VASP 6.6.1", "values": {"volume": 20.5, "a": 4.345}, "minus_measured": {"volume": 3.62, "a": 0.273}, "volume_above_measured_percent": 21.4}, {"method": "vdW-DF3-opt2", "program": "VASP 6.6.1", "values": {"volume": 17.5, "a": 4.122}, "minus_measured": {"volume": 0.62, "a": 0.05}, "volume_above_measured_percent": 3.7}], "meta-GGAs": [{"method": "LAK", "program": "VASP 6.6.1", "values": {"volume": 19.24, "a": 4.254}, "minus_measured": {"volume": 2.36, "a": 0.182}, "volume_above_measured_percent": 14.0}, {"method": "MS2", "program": "VASP 6.6.1", "values": {"volume": 16.93, "a": 4.076}, "minus_measured": {"volume": 0.05, "a": 0.004}, "volume_above_measured_percent": 0.3}, {"method": "OFR2", "program": "VASP 6.6.1", "values": {"volume": 17.19, "a": 4.097}, "minus_measured": {"volume": 0.31, "a": 0.025}, "volume_above_measured_percent": 1.8}, {"method": "revTPSS", "program": "VASP 6.6.1", "values": {"volume": 17.0, "a": 4.082}, "minus_measured": {"volume": 0.12, "a": 0.01}, "volume_above_measured_percent": 0.7}, {"method": "r²SCAN", "program": "our DFT code", "values": {"volume": 17.54, "a": 4.124}, "minus_measured": {"volume": 0.66, "a": 0.052}, "volume_above_measured_percent": 3.9, "vCPU_hours": 0.03, "longest_run": "Our DFT code, r²SCAN relaxation (1 atom, 23×23×23 k-mesh, 4 steps): 10 s on 4 vCPUs (Intel Xeon)"}, {"method": "r²SCAN", "program": "VASP 6.6.1", "values": {"volume": 17.55, "a": 4.125}, "minus_measured": {"volume": 0.67, "a": 0.053}, "volume_above_measured_percent": 3.9}, {"method": "r²SCAN+D3", "program": "our DFT code", "values": {"volume": 17.22, "a": 4.099}, "minus_measured": {"volume": 0.34, "a": 0.027}, "volume_above_measured_percent": 2.0, "vCPU_hours": 0.04, "longest_run": "Our DFT code, r²SCAN+D3 relaxation (1 atom, 17×17×17 k-mesh, 6 steps): 16 s on 4 vCPUs (Intel Xeon)"}, {"method": "r²SCAN+D4", "program": "our DFT code", "values": {"volume": 17.34, "a": 4.109}, "minus_measured": {"volume": 0.46, "a": 0.037}, "volume_above_measured_percent": 2.7, "vCPU_hours": 0.027, "longest_run": "Our DFT code, r²SCAN+D4 relaxation (1 atom, 23×23×23 k-mesh, 4 steps): 11 s on 4 vCPUs (Intel Xeon)"}, {"method": "r²SCAN+rVV10", "program": "our DFT code", "values": {"volume": 17.23, "a": 4.1}, "minus_measured": {"volume": 0.35, "a": 0.028}, "volume_above_measured_percent": 2.0, "vCPU_hours": 0.078, "longest_run": "Our DFT code, r²SCAN+rVV10 relaxation (1 atom, 17×17×17 k-mesh, 6 steps): 32 s on 4 vCPUs (Intel Xeon)"}, {"method": "SCAN", "program": "VASP 6.6.1", "values": {"volume": 17.13, "a": 4.092}, "minus_measured": {"volume": 0.25, "a": 0.02}, "volume_above_measured_percent": 1.5}, {"method": "r²SCAN, at 300 K with vibrations", "program": "Our DFT code; the learned potential PET-OMAD; the learned potential PET-MAD; the learned potential PET-OMat", "structure_from": "r²SCAN", "calculation": "quasi-harmonic phonons", "notes": ["Learned potentials only chose its wavevectors and screened its stability."], "values": {"volume": 17.84}, "details": {"volume": "and 17.54 without them"}, "minus_measured": {"volume": 0.96}, "vCPU_hours": 0.55, "longest_run": "Our DFT code, r²SCAN single point (6 atoms, 294 k-points): 46 s on 4 vCPUs (Intel Xeon)"}], "hybrid functionals": [{"method": "B3LYP", "program": "our DFT code", "values": {"volume": 18.9, "a": 4.228}, "minus_measured": {"volume": 2.02, "a": 0.156}, "volume_above_measured_percent": 11.9, "vCPU_hours": 0.28, "longest_run": "Our DFT code, B3LYP relaxation (1 atom, 14×14×14 k-mesh, 5 steps): 57 s on 16 vCPUs (AMD EPYC)"}, {"method": "HSE06", "program": "our DFT code", "values": {"volume": 17.56, "a": 4.126}, "minus_measured": {"volume": 0.68, "a": 0.054}, "volume_above_measured_percent": 4.0, "vCPU_hours": 0.76, "longest_run": "Our DFT code, HSE06 relaxation (1 atom, 14×14×14 k-mesh, 4 steps): 2.7 min on 16 vCPUs (Intel Xeon)"}, {"method": "HSE06+D3", "program": "our DFT code", "values": {"volume": 16.68, "a": 4.056}, "minus_measured": {"volume": -0.2, "a": -0.016}, "volume_above_measured_percent": -1.2, "vCPU_hours": 0.34, "longest_run": "Our DFT code, HSE06+D3 relaxation (1 atom, 14×14×14 k-mesh, 5 steps): 62 s on 16 vCPUs (Intel Xeon)"}, {"method": "HSEsol", "program": "our DFT code", "values": {"volume": 16.97, "a": 4.079}, "minus_measured": {"volume": 0.09, "a": 0.007}, "volume_above_measured_percent": 0.5, "vCPU_hours": 0.3, "longest_run": "Our DFT code, HSEsol relaxation (1 atom, 14×14×14 k-mesh, 5 steps): 60 s on 16 vCPUs (AMD EPYC)"}, {"method": "PBE0", "program": "our DFT code", "values": {"volume": 17.59, "a": 4.129}, "minus_measured": {"volume": 0.71, "a": 0.057}, "volume_above_measured_percent": 4.2, "vCPU_hours": 0.36, "longest_run": "Our DFT code, PBE0 relaxation (1 atom, 14×14×14 k-mesh, 4 steps): 74 s on 16 vCPUs (AMD EPYC)"}, {"method": "r²SCAN0", "program": "our DFT code", "values": {"volume": 17.41, "a": 4.114}, "minus_measured": {"volume": 0.53, "a": 0.042}, "volume_above_measured_percent": 3.1, "vCPU_hours": 0.41, "longest_run": "Our DFT code, r²SCAN0 relaxation (1 atom, 14×14×14 k-mesh, 4 steps): 84 s on 16 vCPUs (Intel Xeon)"}, {"method": "r²SCANh", "program": "our DFT code", "values": {"volume": 17.47, "a": 4.119}, "minus_measured": {"volume": 0.59, "a": 0.047}, "volume_above_measured_percent": 3.5, "vCPU_hours": 0.26, "longest_run": "Our DFT code, r²SCANh relaxation (1 atom, 14×14×14 k-mesh, 4 steps): 51 s on 16 vCPUs (AMD EPYC)"}]}, "without_a_value": [{"methods": ["AFQMC on the volume, on r²SCAN in our DFT code"], "why": "Our set-up doesn't run it: As it's set up here, AFQMC walks closed shells at one k-point, so it takes only an insulator without moments, and this crystal isn't one."}]}